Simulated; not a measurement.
{"formula": "SrS", "space_group": "Fm-3m", "property": "formation and cohesive energy", "units": {"formation energy": "eV per atom", "cohesive energy": "eV per atom"}, "notes": ["A measured enthalpy of formation is usually for about 298 K, and from the elements in their standard states. It includes zero-point motion and the heat that the compound and its elements take up from 0 K, which a calculated formation energy leaves out.", "The measured volume is a single paper's, mostly at room temperature, and other papers' can differ from it by 1 or 2%.", "The starting structure is a measured one from the Crystallography Open Database, with 2 atoms in the primitive cell.", "A method without structure_from relaxed the crystal itself. Its time sums all of its runs on this crystal, with any search of magnetic orders. A method with structure_from starts from that ground state, whose runs its time leaves out, and so does one with relaxed_again_from, which then relaxes the crystal by its own method. Runs on elements and free atoms, which many crystals share, are mostly left out too. Machines differ, so like runs' times can differ severalfold. K-points are counted before symmetry."], "measured": [{"quantity": "enthalpy of formation", "value": -2.45, "conditions": "at 298 K, taken here to be of the form with space group Fm-3m", "source": "quoted by Stevanović et al., Physical Review B, 2012"}, {"quantity": "cohesive energy", "value": 4.72, "conditions": "as an enthalpy, which we made from the first enthalpy of formation above and the elements' measured enthalpies of atomisation at 298 K", "source": "for the elements, McBride et al., NASA Glenn Coefficients for Calculating Thermodynamic Properties of Individual Species, 2002; Cox et al., CODATA Key Values for Thermodynamics, 1989", "remark": "Vibrations, and the free atoms' spin–orbit coupling, usually put such a value below the cohesive energy that is calculated without them, most of all with light or with heavy elements."}], "calculated": {"learned potentials": [{"method": "MACE-MPA-0 (a learned potential that was trained on PBE), at its own relaxed structure and not DFT's", "program": "UPET 0.3.1; MACE 0.3.16; ASE 3.30", "values": {"formation energy": -2.144}, "minus_measured": {"formation energy": 0.306}, "vCPU_hours": 0.26, "longest_run": "The learned potentials MACE-MPA-0, PET-MAD, PET-OMat and PET-OMATPES, relaxation in each (32 atoms): 1.9 min on 4 vCPUs (AMD EPYC)", "time_is_shared_with": ["PET-MAD", "PET-OMATPES", "PET-OMat"]}, {"method": "PET-MAD (a learned potential that was trained on r²SCAN), at its own relaxed structure and not DFT's", "program": "UPET 0.3.1; MACE 0.3.16; ASE 3.30", "values": {"formation energy": -2.484}, "minus_measured": {"formation energy": -0.034}, "vCPU_hours": 0.26, "longest_run": "The learned potentials MACE-MPA-0, PET-MAD, PET-OMat and PET-OMATPES, relaxation in each (32 atoms): 1.9 min on 4 vCPUs (AMD EPYC)", "time_is_shared_with": ["PET-OMATPES", "PET-OMat", "MACE-MPA-0"]}, {"method": "PET-OMat (a learned potential that was trained on PBE), at its own relaxed structure and not DFT's", "program": "UPET 0.3.1; MACE 0.3.16; ASE 3.30", "values": {"formation energy": -2.143}, "minus_measured": {"formation energy": 0.307}, "vCPU_hours": 0.26, "longest_run": "The learned potentials MACE-MPA-0, PET-MAD, PET-OMat and PET-OMATPES, relaxation in each (32 atoms): 1.9 min on 4 vCPUs (AMD EPYC)", "time_is_shared_with": ["PET-MAD", "PET-OMATPES", "MACE-MPA-0"]}, {"method": "PET-OMATPES (a learned potential that was trained on r²SCAN), at its own relaxed structure and not DFT's", "program": "UPET 0.3.1; MACE 0.3.16; ASE 3.30", "values": {"formation energy": -2.442}, "minus_measured": {"formation energy": 0.008}, "vCPU_hours": 0.26, "longest_run": "The learned potentials MACE-MPA-0, PET-MAD, PET-OMat and PET-OMATPES, relaxation in each (32 atoms): 1.9 min on 4 vCPUs (AMD EPYC)", "time_is_shared_with": ["PET-MAD", "PET-OMat", "MACE-MPA-0"]}], "the local density approximation": [{"method": "LDA", "program": "our DFT code", "notes": ["Its PAW files were made for PBE, and in tests two programs' LDA formation energies typically differed by 0.01 eV per atom, and by 0.02 in oxides."], "values": {"formation energy": -2.27}, "minus_measured": {"formation energy": 0.18}, "volume_above_measured_percent": -5.6, "vCPU_hours": 0.0067, "longest_run": "Our DFT code, LDA relaxation (2 atoms, 6×6×6 k-mesh, 5 steps): 2 s on 4 vCPUs (Intel Xeon)"}], "GGAs": [{"method": "BLYP", "program": "our DFT code", "values": {"formation energy": -2.294}, "minus_measured": {"formation energy": 0.156}, "volume_above_measured_percent": 6.3, "vCPU_hours": 0.01, "longest_run": "Our DFT code, BLYP single point with band energies (2 atoms, 6×6×6 k-mesh, bands at 6 k-points): 3 s on 4 vCPUs (Intel Xeon)"}, {"method": "PBE", "program": "VASP 6.6.1", "values": {"formation energy": -2.16}, "minus_measured": {"formation energy": 0.29}, "volume_above_measured_percent": 2.1}, {"method": "PBE", "program": "our DFT code", "values": {"formation energy": -2.167}, "minus_measured": {"formation energy": 0.283}, "volume_above_measured_percent": 1.9, "vCPU_hours": 0.0089, "longest_run": "Our DFT code, PBE relaxation (2 atoms, 6×6×6 k-mesh, 4 steps): 4 s on 4 vCPUs (Intel Xeon)"}, {"method": "PBEsol", "program": "our DFT code", "values": {"formation energy": -2.2}, "minus_measured": {"formation energy": 0.25}, "volume_above_measured_percent": -2.4, "vCPU_hours": 0.0067, "longest_run": "Our DFT code, PBEsol relaxation (2 atoms, 6×6×6 k-mesh, 5 steps): 2 s on 4 vCPUs (Intel Xeon)"}, {"method": "PBEsol", "program": "VASP 6.6.1", "values": {"formation energy": -2.195}, "minus_measured": {"formation energy": 0.255}, "volume_above_measured_percent": -2.4}, {"method": "revPBE", "program": "our DFT code", "values": {"formation energy": -2.098}, "minus_measured": {"formation energy": 0.352}, "volume_above_measured_percent": 5.0, "vCPU_hours": 0.0078, "longest_run": "Our DFT code, revPBE relaxation (2 atoms, 6×6×6 k-mesh, 4 steps): 3 s on 4 vCPUs (Intel Xeon)", "notes_on_the_results": {"notes": ["Its formation energy is from fcc Sr (space group Fm-3m, ferromagnetic in revPBE, unlike the real metal) and orthorhombic S₈ (space group Fddd)."]}}, {"method": "RPBE", "program": "our DFT code", "notes": ["Its formation energy is from fcc Sr (space group Fm-3m, ferromagnetic in RPBE, unlike the real metal) and orthorhombic S₈ (space group Fddd)."], "values": {"formation energy": -2.086}, "minus_measured": {"formation energy": 0.364}, "volume_above_measured_percent": 5.9, "vCPU_hours": 0.0067, "longest_run": "Our DFT code, RPBE relaxation (2 atoms, 6×6×6 k-mesh, 5 steps): 2 s on 4 vCPUs (Intel Xeon)"}], "GGAs with dispersion forces": [{"method": "BEEF-vdW", "program": "VASP 6.6.1", "values": {"formation energy": -2.263}, "minus_measured": {"formation energy": 0.187}, "volume_above_measured_percent": 3.5}, {"method": "optB86b-vdW", "program": "VASP 6.6.1", "values": {"formation energy": -2.305}, "minus_measured": {"formation energy": 0.145}, "volume_above_measured_percent": -0.8}, {"method": "optB88-vdW", "program": "VASP 6.6.1", "values": {"formation energy": -2.375}, "minus_measured": {"formation energy": 0.075}, "volume_above_measured_percent": 0.1}, {"method": "PBE+D3", "program": "our DFT code", "values": {"formation energy": -2.269}, "minus_measured": {"formation energy": 0.181}, "volume_above_measured_percent": -1.7, "vCPU_hours": 0.0089, "longest_run": "Our DFT code, PBE+D3 single point (2 atoms, 6×6×6 k-mesh, spin-polarised): 2 s on 4 vCPUs (AMD EPYC)"}, {"method": "rev-vdW-DF2", "program": "VASP 6.6.1", "values": {"formation energy": -2.295}, "minus_measured": {"formation energy": 0.155}, "volume_above_measured_percent": -0.6}, {"method": "revPBE+D3", "program": "our DFT code", "values": {"formation energy": -2.297}, "minus_measured": {"formation energy": 0.153}, "volume_above_measured_percent": -2.2, "vCPU_hours": 0.0078, "longest_run": "Our DFT code, revPBE+D3 relaxation (2 atoms, 6×6×6 k-mesh, 5 steps): 2 s on 4 vCPUs (Intel Xeon)"}, {"method": "rVV10", "program": "VASP 6.6.1", "values": {"formation energy": -2.287}, "minus_measured": {"formation energy": 0.163}, "volume_above_measured_percent": 1.5}, {"method": "vdW-DF-cx", "program": "VASP 6.6.1", "values": {"formation energy": -2.282}, "minus_measured": {"formation energy": 0.168}, "volume_above_measured_percent": -1.7}, {"method": "vdW-DF2", "program": "VASP 6.6.1", "values": {"formation energy": -2.422}, "minus_measured": {"formation energy": 0.028}, "volume_above_measured_percent": 6.4}, {"method": "vdW-DF3-opt2", "program": "VASP 6.6.1", "values": {"formation energy": -2.299}, "minus_measured": {"formation energy": 0.151}, "volume_above_measured_percent": -1.3}, {"method": "BEEF-vdW, with its ensemble's spread", "program": "VASP 6.6.1", "relaxed_again_from": "r²SCAN+rVV10", "uncertainty_of_the_calculation": {"formation energy": 0.23}, "values": {"formation energy": -2.263}, "minus_measured": {"formation energy": 0.187}}], "meta-GGAs": [{"method": "LAK", "program": "VASP 6.6.1", "values": {"formation energy": -2.453}, "minus_measured": {"formation energy": -0.003}, "volume_above_measured_percent": 3.1}, {"method": "MS2", "program": "VASP 6.6.1", "values": {"formation energy": -2.315}, "minus_measured": {"formation energy": 0.135}, "volume_above_measured_percent": 0.2}, {"method": "OFR2", "program": "VASP 6.6.1", "notes": ["In our tests this functional took one or more elements, which it isn't run on, to energies that seem too low by over 0.1 eV per atom. A compound could do the same."], "values": {"formation energy": -2.276}, "minus_measured": {"formation energy": 0.174}, "volume_above_measured_percent": -1.8}, {"method": "revTPSS", "program": "VASP 6.6.1", "notes": ["In our tests this functional took one or more elements, which it isn't run on, to energies that seem too low by over 0.1 eV per atom. A compound could do the same."], "values": {"formation energy": -2.273}, "minus_measured": {"formation energy": 0.177}, "volume_above_measured_percent": 1.1}, {"method": "r²SCAN", "program": "our DFT code", "values": {"formation energy": -2.464, "cohesive energy": 4.84}, "minus_measured": {"formation energy": -0.014, "cohesive energy": 0.12}, "volume_above_measured_percent": 1.2, "vCPU_hours": 0.0089, "longest_run": "Our DFT code, r²SCAN single point (2 atoms, 6×6×6 k-mesh, spin-polarised): 3 s on 4 vCPUs (Intel Xeon)", "notes_on_the_results": {"notes": ["Its formation energy is from fcc Sr (space group Fm-3m, ferromagnetic in r²SCAN, unlike the real metal; the moments lower it by about 8 meV per atom) and orthorhombic S₈ (space group Fddd)."]}}, {"method": "r²SCAN", "program": "VASP 6.6.1", "values": {"formation energy": -2.468, "cohesive energy": 4.83}, "minus_measured": {"formation energy": -0.018, "cohesive energy": 0.11}, "volume_above_measured_percent": 1.2, "notes_on_the_results": {"notes": ["Its formation energy is from fcc Sr (space group Fm-3m, ferromagnetic in r²SCAN, unlike the real metal; the moments lower it by about 8 meV per atom) and orthorhombic S₈ (space group Fddd)."]}}, {"method": "r²SCAN", "program": "ABINIT 10.8.3", "values": {"formation energy": -2.476}, "minus_measured": {"formation energy": -0.026}, "volume_above_measured_percent": 1.1, "notes_on_the_results": {"notes": ["Its formation energy is from fcc Sr (space group Fm-3m, ferromagnetic in r²SCAN, unlike the real metal; the moments lower it by about 8 meV per atom) and orthorhombic S₈ (space group Fddd)."]}}, {"method": "r²SCAN+D3", "program": "our DFT code", "values": {"formation energy": -2.51}, "minus_measured": {"formation energy": -0.06}, "volume_above_measured_percent": -0.4, "vCPU_hours": 0.01, "longest_run": "Our DFT code, r²SCAN+D3 single point (2 atoms, 6×6×6 k-mesh, spin-polarised): 3 s on 4 vCPUs (Intel Xeon)", "notes_on_the_results": {"notes": ["Its formation energy is from fcc Sr (space group Fm-3m, ferromagnetic in r²SCAN+D3, unlike the real metal; the moments lower it by about 8 meV per atom) and orthorhombic S₈ (space group Fddd)."]}}, {"method": "r²SCAN+D4", "program": "our DFT code", "values": {"formation energy": -2.475}, "minus_measured": {"formation energy": -0.025}, "volume_above_measured_percent": 0.3, "vCPU_hours": 0.014, "longest_run": "Our DFT code, r²SCAN+D4 relaxation (2 atoms, 6×6×6 k-mesh, 4 steps): 5 s on 4 vCPUs (Intel Xeon)", "notes_on_the_results": {"notes": ["Its formation energy is from fcc Sr (space group Fm-3m, ferromagnetic in r²SCAN+D4, unlike the real metal; the moments lower it by about 8 meV per atom) and orthorhombic S₈ (space group Fddd)."]}}, {"method": "r²SCAN+rVV10", "program": "our DFT code", "values": {"formation energy": -2.489, "cohesive energy": 5.0}, "minus_measured": {"formation energy": -0.039, "cohesive energy": 0.28}, "volume_above_measured_percent": -0.1, "vCPU_hours": 0.014, "longest_run": "Our DFT code, r²SCAN+rVV10 single point (2 atoms, 6×6×6 k-mesh, spin-polarised): 4 s on 4 vCPUs (Intel Xeon)", "notes_on_the_results": {"notes": ["Its formation energy is from fcc Sr (space group Fm-3m, ferromagnetic in r²SCAN+rVV10, unlike the real metal; the moments lower it by about 8 meV per atom) and orthorhombic S₈ (space group Fddd)."]}}, {"method": "r²SCAN-L", "program": "VASP 6.6.1", "notes": ["In our tests this functional took one or more elements, which it isn't run on, to energies that seem too low by over 0.1 eV per atom. A compound could do the same."], "values": {"formation energy": -2.384}, "minus_measured": {"formation energy": 0.066}, "volume_above_measured_percent": -0.1}, {"method": "SCAN", "program": "VASP 6.6.1", "notes": ["Its formation energy is from fcc Sr (space group Fm-3m, ferromagnetic in SCAN, unlike the real metal) and orthorhombic S₈ (space group Fddd)."], "values": {"formation energy": -2.45}, "minus_measured": {"formation energy": 0.0}, "volume_above_measured_percent": -0.6}], "hybrid functionals": [{"method": "B3LYP", "program": "our DFT code", "values": {"formation energy": -2.466}, "minus_measured": {"formation energy": -0.016}, "volume_above_measured_percent": 4.4, "vCPU_hours": 0.2, "longest_run": "Our DFT code, B3LYP relaxation (2 atoms, 5×5×5 k-mesh, 4 steps): 28 s on 16 vCPUs (Intel Xeon)"}, {"method": "HSE06", "program": "our DFT code", "notes": ["Its formation energy is from fcc Sr (space group Fm-3m, ferromagnetic in the lowest state that our search found in HSE06, unlike the real metal; the moments lower it by about 5 meV per atom) and orthorhombic S₈ (space group Fddd)."], "values": {"formation energy": -2.332}, "minus_measured": {"formation energy": 0.118}, "volume_above_measured_percent": 0.7, "vCPU_hours": 0.12, "longest_run": "Our DFT code, HSE06 relaxation (2 atoms, 5×5×5 k-mesh, 3 steps): 16 s on 16 vCPUs (Intel Xeon)"}, {"method": "HSE06", "program": "VASP 6.6.1", "values": {"formation energy": -2.325}, "minus_measured": {"formation energy": 0.125}, "volume_above_measured_percent": 0.5}, {"method": "HSE06+D3", "program": "our DFT code", "values": {"formation energy": -2.483}, "minus_measured": {"formation energy": -0.033}, "volume_above_measured_percent": -3.8, "vCPU_hours": 0.078, "longest_run": "Our DFT code, HSE06+D3 relaxation (2 atoms, 5×5×5 k-mesh, 4 steps): 7 s on 16 vCPUs (Intel Xeon)", "notes_on_the_results": {"notes": ["Its formation energy is from fcc Sr (space group Fm-3m, ferromagnetic in the lowest state that our search found in HSE06+D3, unlike the real metal; the moments lower it by about 5 meV per atom) and orthorhombic S₈ (space group Fddd)."]}}, {"method": "HSEsol", "program": "our DFT code", "values": {"formation energy": -2.374}, "minus_measured": {"formation energy": 0.076}, "volume_above_measured_percent": -2.1, "vCPU_hours": 0.064, "longest_run": "Our DFT code, HSEsol relaxation (2 atoms, 5×5×5 k-mesh, 4 steps): 9 s on 16 vCPUs (Intel Xeon)", "notes_on_the_results": {"notes": ["Its formation energy is from fcc Sr (space group Fm-3m, ferromagnetic in the lowest state that our search found in HSEsol, unlike the real metal) and orthorhombic S₈ (space group Fddd)."]}}, {"method": "PBE0", "program": "our DFT code", "values": {"formation energy": -2.359}, "minus_measured": {"formation energy": 0.091}, "volume_above_measured_percent": 0.7, "vCPU_hours": 0.061, "longest_run": "Our DFT code, PBE0 relaxation (2 atoms, 5×5×5 k-mesh, 4 steps): 8 s on 16 vCPUs (Intel Xeon)"}, {"method": "r²SCAN0", "program": "our DFT code", "values": {"formation energy": -2.536}, "minus_measured": {"formation energy": -0.086}, "volume_above_measured_percent": 0.7, "vCPU_hours": 0.27, "longest_run": "Our DFT code, r²SCAN0 relaxation (2 atoms, 5×5×5 k-mesh, 4 steps): 52 s on 16 vCPUs (Intel Xeon)", "notes_on_the_results": {"notes": ["Its formation energy is from fcc Sr (space group Fm-3m, ferromagnetic in the lowest state that our search found in r²SCAN0, unlike the real metal) and orthorhombic S₈ (space group Fddd)."]}}, {"method": "r²SCANh", "program": "our DFT code", "values": {"formation energy": -2.495}, "minus_measured": {"formation energy": -0.045}, "volume_above_measured_percent": 0.9, "vCPU_hours": 0.082, "longest_run": "Our DFT code, r²SCANh single point (2 atoms, 6×6×6 k-mesh): 8 s on 16 vCPUs (Intel Xeon)", "notes_on_the_results": {"notes": ["Its formation energy is from fcc Sr (space group Fm-3m, ferromagnetic in the lowest state that our search found in r²SCANh, unlike the real metal; the moments lower it by about 15 meV per atom) and orthorhombic S₈ (space group Fddd)."]}}], "the RPA": [{"method": "RPA", "program": "VASP 6.6.1", "structure_from": "r²SCAN+rVV10", "uncertainty_of_the_calculation": {"formation energy": 0.03, "cohesive energy": 0.05}, "notes": ["The RPA's orbitals, r²SCAN's and not PBEsol's, were chosen here partly because they matched measured energies and volumes slightly better, in tests that may have included this crystal."], "values": {"formation energy": -2.48, "cohesive energy": 4.62}, "minus_measured": {"formation energy": -0.03, "cohesive energy": -0.1}}], "quantum Monte Carlo and coupled clusters": [{"method": "AFQMC", "program": "Our DFT code; VASP 6.6.1", "structure_from": "r²SCAN+rVV10", "uncertainty_of_the_calculation": {"cohesive energy": 0.06}, "notes": ["Our DFT code calculated the energy by auxiliary-field quantum Monte Carlo (AFQMC) for the structure that r²SCAN+rVV10 relaxed, in a supercell of 8 atoms at one k-point, with a basis made from PBEsol's orbitals. VASP carried it to the infinite crystal by the random-phase approximation (RPA) on Hartree–Fock orbitals."], "values": {"cohesive energy": 4.83}, "minus_measured": {"cohesive energy": 0.11}}, {"method": "diffusion Monte Carlo", "program": "QMCPACK 4.4.0; Quantum ESPRESSO 7.5", "structure_from": "r²SCAN+rVV10", "uncertainty_of_the_calculation": {"cohesive energy": 0.07}, "values": {"cohesive energy": 4.73}, "minus_measured": {"cohesive energy": 0.01}}]}, "without_a_value": [{"methods": ["AM05 in VASP"], "why": "It ran, and gave no value of this that we count. Its report says: Elemental S couldn't be calculated in AM05, so there is no formation energy."}]}